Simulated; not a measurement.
{"formula": "Mo3Sb7", "space_group": "Im-3m", "property": "Sommerfeld coefficient", "units": {"Sommerfeld coefficient": "mJ/(mol K²)"}, "notes": ["A measured coefficient includes the enhancement of the electrons' mass by phonons and by spin fluctuations.", "A value from a ground state's bands leaves out spin–orbit coupling.", "The starting structure is a calculated one from the Alexandria database, with 20 atoms in the primitive cell.", "The ground states with a U are in PBE+U (U = 4.38 eV on Mo).", "Each ground state has the lowest of a few collinear magnetic orders, which needn't be the real crystal's.", "A method without structure_from relaxed the crystal itself. Its time sums all of its runs on this crystal, with any search of magnetic orders. A method with structure_from starts from that ground state, whose runs its time leaves out, and so does one with relaxed_again_from, which then relaxes the crystal by its own method. Runs on elements and free atoms, which many crystals share, are mostly left out too. Machines differ, so like runs' times can differ severalfold. K-points are counted before symmetry."], "measured": [{"quantity": "Sommerfeld coefficient", "value": 31.8, "conditions": "in the slightly tetragonal phase below 53 K, from 2.8 to 7.7 K, by heat capacity, on a single crystal", "source": "Yan et al., arXiv:1303.1106, 2013"}], "calculated": {"the local density approximation": [{"method": "LDA's bands alone, averaged over about 0.1 eV", "program": "our DFT code", "values": {"Sommerfeld coefficient": 21.7}, "minus_measured": {"Sommerfeld coefficient": -10.1}, "magnetic_order": "none", "vCPU_hours": 0.51, "longest_run": "Our DFT code, LDA single point (40 atoms, 54 k-points, spin-polarised, light settings): 31 s on 16 vCPUs (Intel Xeon)"}], "GGAs": [{"method": "AM05's bands alone, averaged over about 0.1 eV", "program": "VASP 6.6.1", "values": {"Sommerfeld coefficient": 21.5}, "minus_measured": {"Sommerfeld coefficient": -10.3}, "magnetic_order": "none"}, {"method": "BLYP's bands alone, averaged over about 0.1 eV", "program": "our DFT code", "values": {"Sommerfeld coefficient": 23.5}, "minus_measured": {"Sommerfeld coefficient": -8.3}, "magnetic_order": "none", "vCPU_hours": 0.41, "longest_run": "Our DFT code, BLYP single point (20 atoms, 4×4×4 k-mesh, spin-polarised, light settings): 40 s on 4 vCPUs (AMD EPYC)"}, {"method": "PBE's bands alone, averaged over about 0.1 eV", "program": "our DFT code", "values": {"Sommerfeld coefficient": 22.9}, "minus_measured": {"Sommerfeld coefficient": -8.9}, "magnetic_order": "none", "vCPU_hours": 0.71, "longest_run": "Our DFT code, PBE single point (40 atoms, 54 k-points, spin-polarised, light settings): 43 s on 16 vCPUs (Intel Xeon)"}, {"method": "PBEsol's bands alone, averaged over about 0.1 eV", "program": "our DFT code", "values": {"Sommerfeld coefficient": 22.2}, "minus_measured": {"Sommerfeld coefficient": -9.6}, "magnetic_order": "none", "vCPU_hours": 0.6, "longest_run": "Our DFT code, PBEsol single point (40 atoms, 54 k-points, spin-polarised, light settings): 33 s on 16 vCPUs (AMD EPYC)"}, {"method": "revPBE's bands alone, averaged over about 0.1 eV", "program": "our DFT code", "values": {"Sommerfeld coefficient": 23.1}, "minus_measured": {"Sommerfeld coefficient": -8.7}, "magnetic_order": "none", "vCPU_hours": 0.98, "longest_run": "Our DFT code, revPBE single point (20 atoms, 5×5×5 k-mesh, spin-polarised, light settings): 59 s on 16 vCPUs (Intel Xeon)"}, {"method": "RPBE's bands alone, averaged over about 0.1 eV", "program": "our DFT code", "values": {"Sommerfeld coefficient": 23.2}, "minus_measured": {"Sommerfeld coefficient": -8.6}, "magnetic_order": "none", "vCPU_hours": 0.67, "longest_run": "Our DFT code, RPBE single point (40 atoms, 54 k-points, spin-polarised, light settings): 35 s on 16 vCPUs (AMD EPYC)"}], "GGAs with dispersion forces": [{"method": "BEEF-vdW's bands alone, averaged over about 0.1 eV", "program": "VASP 6.6.1", "values": {"Sommerfeld coefficient": 23.0}, "minus_measured": {"Sommerfeld coefficient": -8.8}, "magnetic_order": "none"}, {"method": "optB86b-vdW's bands alone, averaged over about 0.1 eV", "program": "VASP 6.6.1", "values": {"Sommerfeld coefficient": 22.6}, "minus_measured": {"Sommerfeld coefficient": -9.2}, "magnetic_order": "none"}, {"method": "optB88-vdW's bands alone, averaged over about 0.1 eV", "program": "VASP 6.6.1", "values": {"Sommerfeld coefficient": 23.0}, "minus_measured": {"Sommerfeld coefficient": -8.8}, "magnetic_order": "none"}, {"method": "PBE+D3's bands alone, averaged over about 0.1 eV", "program": "our DFT code", "values": {"Sommerfeld coefficient": 22.9}, "minus_measured": {"Sommerfeld coefficient": -8.9}, "magnetic_order": "none", "vCPU_hours": 0.44, "longest_run": "Our DFT code, PBE+D3 single point (20 atoms, 5×5×5 k-mesh, spin-polarised, light settings): 38 s on 4 vCPUs (AMD EPYC)"}, {"method": "rev-vdW-DF2's bands alone, averaged over about 0.1 eV", "program": "VASP 6.6.1", "values": {"Sommerfeld coefficient": 22.6}, "minus_measured": {"Sommerfeld coefficient": -9.2}, "magnetic_order": "none"}, {"method": "revPBE+D3's bands alone, averaged over about 0.1 eV", "program": "our DFT code", "values": {"Sommerfeld coefficient": 23.0}, "minus_measured": {"Sommerfeld coefficient": -8.8}, "magnetic_order": "none", "vCPU_hours": 0.67, "longest_run": "Our DFT code, revPBE+D3 single point (40 atoms, 54 k-points, spin-polarised, light settings): 40 s on 16 vCPUs (AMD EPYC)"}, {"method": "rVV10's bands alone, averaged over about 0.1 eV", "program": "VASP 6.6.1", "values": {"Sommerfeld coefficient": 24.3}, "minus_measured": {"Sommerfeld coefficient": -7.5}, "magnetic_order": "none"}, {"method": "vdW-DF-cx's bands alone, averaged over about 0.1 eV", "program": "VASP 6.6.1", "values": {"Sommerfeld coefficient": 22.3}, "minus_measured": {"Sommerfeld coefficient": -9.5}, "magnetic_order": "none"}, {"method": "vdW-DF2's bands alone, averaged over about 0.1 eV", "program": "VASP 6.6.1", "values": {"Sommerfeld coefficient": 25.6}, "minus_measured": {"Sommerfeld coefficient": -6.2}, "magnetic_order": "none"}, {"method": "vdW-DF3-opt2's bands alone, averaged over about 0.1 eV", "program": "VASP 6.6.1", "values": {"Sommerfeld coefficient": 22.6}, "minus_measured": {"Sommerfeld coefficient": -9.2}, "magnetic_order": "none"}], "meta-GGAs": [{"method": "LAK's bands alone, averaged over about 0.1 eV", "program": "VASP 6.6.1", "qualified_as": {"Sommerfeld coefficient": "in its own ferromagnetic order"}, "values": {"Sommerfeld coefficient": 13.1}, "minus_measured": {"Sommerfeld coefficient": -18.7}, "magnetic_order": "ferromagnetic"}, {"method": "MS2's bands alone, averaged over about 0.1 eV", "program": "VASP 6.6.1", "values": {"Sommerfeld coefficient": 22.1}, "minus_measured": {"Sommerfeld coefficient": -9.7}, "magnetic_order": "none"}, {"method": "OFR2's bands alone, averaged over about 0.1 eV", "program": "VASP 6.6.1", "values": {"Sommerfeld coefficient": 22.3}, "minus_measured": {"Sommerfeld coefficient": -9.5}, "magnetic_order": "none"}, {"method": "revTPSS's bands alone, averaged over about 0.1 eV", "program": "VASP 6.6.1", "values": {"Sommerfeld coefficient": 22.1}, "minus_measured": {"Sommerfeld coefficient": -9.7}, "magnetic_order": "none"}, {"method": "r²SCAN's bands alone, averaged over about 0.1 eV", "program": "our DFT code", "values": {"Sommerfeld coefficient": 21.2}, "minus_measured": {"Sommerfeld coefficient": -10.6}, "magnetic_order": "none", "vCPU_hours": 1.1, "longest_run": "Our DFT code, r²SCAN single point (40 atoms, 54 k-points, spin-polarised, light settings): 65 s on 16 vCPUs (AMD EPYC)"}, {"method": "r²SCAN's bands alone, averaged over about 0.1 eV", "program": "VASP 6.6.1", "values": {"Sommerfeld coefficient": 20.9}, "minus_measured": {"Sommerfeld coefficient": -10.9}, "magnetic_order": "none"}, {"method": "r²SCAN+D3's bands alone, averaged over about 0.1 eV", "program": "our DFT code", "values": {"Sommerfeld coefficient": 21.3}, "minus_measured": {"Sommerfeld coefficient": -10.5}, "magnetic_order": "none", "vCPU_hours": 1.5, "longest_run": "Our DFT code, r²SCAN+D3 single point (40 atoms, 54 k-points, spin-polarised, light settings): 64 s on 16 vCPUs (AMD EPYC)"}, {"method": "r²SCAN+D4's bands alone, averaged over about 0.1 eV", "program": "our DFT code", "values": {"Sommerfeld coefficient": 21.0}, "minus_measured": {"Sommerfeld coefficient": -10.8}, "magnetic_order": "none", "vCPU_hours": 1.1, "longest_run": "Our DFT code, r²SCAN+D4 single point (40 atoms, 54 k-points, spin-polarised, light settings): 52 s on 16 vCPUs (AMD EPYC)"}, {"method": "r²SCAN+rVV10's bands alone, averaged over about 0.1 eV", "program": "our DFT code", "values": {"Sommerfeld coefficient": 21.3}, "minus_measured": {"Sommerfeld coefficient": -10.5}, "magnetic_order": "none", "vCPU_hours": 1.9, "longest_run": "Our DFT code, r²SCAN+rVV10 single point (40 atoms, 54 k-points, spin-polarised, light settings): 87 s on 16 vCPUs (Intel Xeon)"}, {"method": "SCAN's bands alone, averaged over about 0.1 eV", "program": "VASP 6.6.1", "values": {"Sommerfeld coefficient": 22.6}, "minus_measured": {"Sommerfeld coefficient": -9.2}, "magnetic_order": "none"}], "functionals with a Hubbard U": [{"method": "PBE+U's bands alone, averaged over about 0.1 eV", "program": "our DFT code", "qualified_as": {"Sommerfeld coefficient": "in its own antiferromagnetic order"}, "values": {"Sommerfeld coefficient": 13.5}, "minus_measured": {"Sommerfeld coefficient": -18.3}, "magnetic_order": "antiferromagnetic", "vCPU_hours": 8.6, "longest_run": "Our DFT code, PBE+U search for the lowest filling of the orbitals (20 atoms, 2×2×2 k-mesh, spin-polarised, light settings): 9.4 min on 4 vCPUs (AMD EPYC)"}]}}